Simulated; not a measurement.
{"formula": "SiP2", "space_group": "Pa-3", "property": "cell", "units": {"volume": "Å³ per atom", "a": "Å"}, "notes": ["The measured volume is a single paper's, mostly at room temperature, and other papers' can differ from it by 1 or 2%.", "A calculated cell leaves out zero-point and thermal expansion, unless its method names them.", "The starting structure is a measured one from the Crystallography Open Database, with 12 atoms in the primitive cell.", "A method without structure_from relaxed the crystal itself. Its time sums all of its runs on this crystal, with any search of magnetic orders. A method with structure_from starts from that ground state, whose runs its time leaves out, and so does one with relaxed_again_from, which then relaxes the crystal by its own method. Runs on elements and free atoms, which many crystals share, are mostly left out too. Machines differ, so like runs' times can differ severalfold. K-points are counted before symmetry."], "measured": [{"quantity": "volume", "value": 15.36, "conditions": "at an unlisted temperature", "source": "Zeitschrift für Kristallographie 167, 1, 1984; COD 8104412"}, {"quantity": "a", "value": 5.691, "conditions": "at an unlisted temperature", "source": "Zeitschrift für Kristallographie 167, 1, 1984; COD 8104412"}], "calculated": {"the local density approximation": [{"method": "LDA", "program": "our DFT code", "values": {"volume": 15.14, "a": 5.664}, "minus_measured": {"volume": -0.22, "a": -0.027}, "volume_above_measured_percent": -1.4, "vCPU_hours": 0.034, "longest_run": "Our DFT code, LDA relaxation (12 atoms, 250 k-points, 5 steps): 7 s on 4 vCPUs (AMD EPYC)"}], "GGAs": [{"method": "AM05", "program": "VASP 6.6.1", "values": {"volume": 15.27, "a": 5.68}, "minus_measured": {"volume": -0.09, "a": -0.011}, "volume_above_measured_percent": -0.6}, {"method": "BLYP", "program": "our DFT code", "values": {"volume": 16.85, "a": 5.87}, "minus_measured": {"volume": 1.49, "a": 0.179}, "volume_above_measured_percent": 9.7, "vCPU_hours": 0.11, "longest_run": "Our DFT code, BLYP single point with band energies (12 atoms, 250 k-points, bands at 228 k-points): 16 s on 16 vCPUs (Intel Xeon)"}, {"method": "PBE", "program": "VASP 6.6.1", "values": {"volume": 15.8, "a": 5.745}, "minus_measured": {"volume": 0.44, "a": 0.054}, "volume_above_measured_percent": 2.9}, {"method": "PBE", "program": "our DFT code", "values": {"volume": 15.79, "a": 5.743}, "minus_measured": {"volume": 0.43, "a": 0.052}, "volume_above_measured_percent": 2.8, "vCPU_hours": 0.034, "longest_run": "Our DFT code, PBE relaxation (12 atoms, 250 k-points, 5 steps): 7 s on 4 vCPUs (AMD EPYC)"}, {"method": "PBEsol", "program": "our DFT code", "values": {"volume": 15.36, "a": 5.691}, "minus_measured": {"volume": 0.0, "a": 0.0}, "volume_above_measured_percent": 0.0, "vCPU_hours": 0.037, "longest_run": "Our DFT code, PBEsol relaxation (12 atoms, 250 k-points, 5 steps): 7 s on 4 vCPUs (AMD EPYC)"}, {"method": "PBEsol", "program": "VASP 6.6.1", "values": {"volume": 15.38, "a": 5.693}, "minus_measured": {"volume": 0.02, "a": 0.002}, "volume_above_measured_percent": 0.1}, {"method": "revPBE", "program": "our DFT code", "values": {"volume": 15.97, "a": 5.766}, "minus_measured": {"volume": 0.61, "a": 0.075}, "volume_above_measured_percent": 4.0, "vCPU_hours": 0.037, "longest_run": "Our DFT code, revPBE relaxation (12 atoms, 250 k-points, 5 steps): 7 s on 4 vCPUs (AMD EPYC)"}, {"method": "RPBE", "program": "our DFT code", "values": {"volume": 16.05, "a": 5.774}, "minus_measured": {"volume": 0.69, "a": 0.083}, "volume_above_measured_percent": 4.5, "vCPU_hours": 0.036, "longest_run": "Our DFT code, RPBE relaxation (12 atoms, 250 k-points, 5 steps): 7 s on 4 vCPUs (AMD EPYC)"}], "GGAs with dispersion forces": [{"method": "BEEF-vdW", "program": "VASP 6.6.1", "values": {"volume": 15.74, "a": 5.737}, "minus_measured": {"volume": 0.38, "a": 0.046}, "volume_above_measured_percent": 2.5}, {"method": "optB86b-vdW", "program": "VASP 6.6.1", "values": {"volume": 15.73, "a": 5.736}, "minus_measured": {"volume": 0.37, "a": 0.045}, "volume_above_measured_percent": 2.4}, {"method": "optB88-vdW", "program": "VASP 6.6.1", "values": {"volume": 16.04, "a": 5.774}, "minus_measured": {"volume": 0.68, "a": 0.083}, "volume_above_measured_percent": 4.5}, {"method": "PBE+D3", "program": "our DFT code", "values": {"volume": 15.18, "a": 5.668}, "minus_measured": {"volume": -0.18, "a": -0.023}, "volume_above_measured_percent": -1.2, "vCPU_hours": 0.037, "longest_run": "Our DFT code, PBE+D3 relaxation (12 atoms, 250 k-points, 5 steps): 7 s on 4 vCPUs (AMD EPYC)"}, {"method": "rev-vdW-DF2", "program": "VASP 6.6.1", "values": {"volume": 15.75, "a": 5.738}, "minus_measured": {"volume": 0.39, "a": 0.047}, "volume_above_measured_percent": 2.5}, {"method": "revPBE+D3", "program": "our DFT code", "values": {"volume": 14.78, "a": 5.618}, "minus_measured": {"volume": -0.58, "a": -0.073}, "volume_above_measured_percent": -3.8, "vCPU_hours": 0.038, "longest_run": "Our DFT code, revPBE+D3 relaxation (12 atoms, 250 k-points, 5 steps): 7 s on 4 vCPUs (AMD EPYC)"}, {"method": "rVV10", "program": "VASP 6.6.1", "values": {"volume": 16.29, "a": 5.804}, "minus_measured": {"volume": 0.93, "a": 0.113}, "volume_above_measured_percent": 6.1}, {"method": "vdW-DF-cx", "program": "VASP 6.6.1", "values": {"volume": 15.55, "a": 5.715}, "minus_measured": {"volume": 0.19, "a": 0.024}, "volume_above_measured_percent": 1.3}, {"method": "vdW-DF2", "program": "VASP 6.6.1", "values": {"volume": 17.34, "a": 5.925}, "minus_measured": {"volume": 1.98, "a": 0.234}, "volume_above_measured_percent": 12.9}, {"method": "vdW-DF3-opt2", "program": "VASP 6.6.1", "values": {"volume": 15.69, "a": 5.732}, "minus_measured": {"volume": 0.33, "a": 0.041}, "volume_above_measured_percent": 2.2}], "meta-GGAs": [{"method": "LAK", "program": "VASP 6.6.1", "values": {"volume": 15.78, "a": 5.743}, "minus_measured": {"volume": 0.42, "a": 0.052}, "volume_above_measured_percent": 2.7}, {"method": "MS2", "program": "VASP 6.6.1", "values": {"volume": 15.21, "a": 5.673}, "minus_measured": {"volume": -0.15, "a": -0.018}, "volume_above_measured_percent": -1.0}, {"method": "OFR2", "program": "VASP 6.6.1", "values": {"volume": 15.61, "a": 5.721}, "minus_measured": {"volume": 0.25, "a": 0.03}, "volume_above_measured_percent": 1.6}, {"method": "revTPSS", "program": "VASP 6.6.1", "values": {"volume": 15.34, "a": 5.688}, "minus_measured": {"volume": -0.02, "a": -0.003}, "volume_above_measured_percent": -0.1}, {"method": "r²SCAN", "program": "our DFT code", "values": {"volume": 15.64, "a": 5.725}, "minus_measured": {"volume": 0.28, "a": 0.034}, "volume_above_measured_percent": 1.8, "vCPU_hours": 0.1, "longest_run": "Our DFT code, r²SCAN single point with band energies (12 atoms, 250 k-points, bands at 69 k-points): 9 s on 4 vCPUs (AMD EPYC)"}, {"method": "r²SCAN", "program": "VASP 6.6.1", "values": {"volume": 15.63, "a": 5.724}, "minus_measured": {"volume": 0.27, "a": 0.033}, "volume_above_measured_percent": 1.7}, {"method": "r²SCAN", "program": "ABINIT 10.8.3", "values": {"volume": 15.63, "a": 5.724}, "minus_measured": {"volume": 0.27, "a": 0.033}, "volume_above_measured_percent": 1.8}, {"method": "r²SCAN+D3", "program": "our DFT code", "values": {"volume": 15.37, "a": 5.692}, "minus_measured": {"volume": 0.01, "a": 0.001}, "volume_above_measured_percent": 0.0, "vCPU_hours": 0.1, "longest_run": "Our DFT code, r²SCAN+D3 single point with band energies (12 atoms, 250 k-points, bands at 69 k-points): 8 s on 4 vCPUs (AMD EPYC)"}, {"method": "r²SCAN+D4", "program": "our DFT code", "values": {"volume": 15.45, "a": 5.702}, "minus_measured": {"volume": 0.09, "a": 0.011}, "volume_above_measured_percent": 0.6, "vCPU_hours": 0.16, "longest_run": "Our DFT code, r²SCAN+D4 single point with band energies (12 atoms, 250 k-points, bands at 249 k-points): 19 s on 16 vCPUs (Intel Xeon)"}, {"method": "r²SCAN+rVV10", "program": "our DFT code", "values": {"volume": 15.55, "a": 5.715}, "minus_measured": {"volume": 0.19, "a": 0.024}, "volume_above_measured_percent": 1.2, "vCPU_hours": 0.15, "longest_run": "Our DFT code, r²SCAN+rVV10 single point with band energies (12 atoms, 250 k-points, bands at 69 k-points): 12 s on 16 vCPUs (Intel Xeon)"}, {"method": "r²SCAN-L", "program": "VASP 6.6.1", "values": {"volume": 15.66, "a": 5.728}, "minus_measured": {"volume": 0.3, "a": 0.037}, "volume_above_measured_percent": 2.0}, {"method": "SCAN", "program": "VASP 6.6.1", "values": {"volume": 15.5, "a": 5.708}, "minus_measured": {"volume": 0.14, "a": 0.017}, "volume_above_measured_percent": 0.9}], "hybrid functionals": [{"method": "B3LYP", "program": "our DFT code", "values": {"volume": 16.14, "a": 5.786}, "minus_measured": {"volume": 0.78, "a": 0.095}, "volume_above_measured_percent": 5.1, "vCPU_hours": 0.48, "longest_run": "Our DFT code, B3LYP relaxation (12 atoms, 54 k-points, 4 steps): 95 s on 16 vCPUs (AMD EPYC)"}, {"method": "HSE06", "program": "our DFT code", "values": {"volume": 15.37, "a": 5.692}, "minus_measured": {"volume": 0.01, "a": 0.001}, "volume_above_measured_percent": 0.0, "vCPU_hours": 0.17, "longest_run": "Our DFT code, HSE06 relaxation (12 atoms, 54 k-points, 4 steps): 27 s on 16 vCPUs (AMD EPYC)"}, {"method": "HSE06", "program": "VASP 6.6.1", "values": {"volume": 15.34, "a": 5.689}, "minus_measured": {"volume": -0.02, "a": -0.002}, "volume_above_measured_percent": -0.1}, {"method": "HSE06+D3", "program": "our DFT code", "values": {"volume": 14.78, "a": 5.618}, "minus_measured": {"volume": -0.58, "a": -0.073}, "volume_above_measured_percent": -3.8, "vCPU_hours": 0.48, "longest_run": "Our DFT code, HSE06+D3 relaxation (12 atoms, 54 k-points, 5 steps): 93 s on 16 vCPUs (AMD EPYC)"}, {"method": "HSEsol", "program": "our DFT code", "values": {"volume": 15.14, "a": 5.663}, "minus_measured": {"volume": -0.22, "a": -0.028}, "volume_above_measured_percent": -1.5, "vCPU_hours": 0.33, "longest_run": "Our DFT code, HSEsol relaxation (12 atoms, 54 k-points, 4 steps): 63 s on 16 vCPUs (Intel Xeon)"}, {"method": "PBE0", "program": "our DFT code", "values": {"volume": 15.34, "a": 5.689}, "minus_measured": {"volume": -0.02, "a": -0.002}, "volume_above_measured_percent": -0.1, "vCPU_hours": 0.19, "longest_run": "Our DFT code, PBE0 relaxation (12 atoms, 54 k-points, 4 steps): 30 s on 16 vCPUs (AMD EPYC)"}, {"method": "r²SCAN0", "program": "our DFT code", "values": {"volume": 15.33, "a": 5.688}, "minus_measured": {"volume": -0.03, "a": -0.003}, "volume_above_measured_percent": -0.2, "vCPU_hours": 0.35, "longest_run": "Our DFT code, r²SCAN0 relaxation (12 atoms, 54 k-points, 4 steps): 67 s on 16 vCPUs (Intel Xeon)"}, {"method": "r²SCANh", "program": "our DFT code", "values": {"volume": 15.51, "a": 5.709}, "minus_measured": {"volume": 0.15, "a": 0.018}, "volume_above_measured_percent": 1.0, "vCPU_hours": 0.19, "longest_run": "Our DFT code, r²SCANh relaxation (12 atoms, 54 k-points, 4 steps): 30 s on 16 vCPUs (AMD EPYC)"}]}}